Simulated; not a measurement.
{"formula": "YVO4", "space_group": "I4_1/amd", "property": "permittivity and refractive index", "units": {}, "notes": ["A static permittivity can change greatly with temperature where a phonon is soft.", "An index that is measured with visible or near-infrared light lies above its long-wavelength limit, and the more so the nearer the light is to the gap.", "The starting structure is a measured one from the Crystallography Open Database, with 12 atoms in the primitive cell.", "The ground states with a U are in PBE+U (U = 2.4 eV on V).", "A method without structure_from relaxed the crystal itself. Its time sums all of its runs on this crystal, with any search of magnetic orders. A method with structure_from starts from that ground state, whose runs its time leaves out, and so does one with relaxed_again_from, which then relaxes the crystal by its own method. Runs on elements and free atoms, which many crystals share, are mostly left out too. Machines differ, so like runs' times can differ severalfold. K-points are counted before symmetry."], "notes_on_several_methods": [{"methods": ["B3LYP", "HSE06", "HSE06+D3", "HSEsol", "PBE0", "r²SCAN0", "r²SCANh"], "note": "The force constants come from a coarser k-mesh than usual, and are corrected by the change that r²SCAN shows between the two."}], "measured": [{"quantity": "static permittivity in the basal plane", "value": 9.32, "conditions": "in the basal plane, for an electric field perpendicular to the optical axis, between 13 and 80 K, by microwave dielectric resonance, on a single crystal", "source": "Jacob et al., arXiv:1209.5255, 2012"}, {"quantity": "refractive index along c", "value": 2.165, "conditions": "for light of 1,064 nm polarised along c, by the minimum deviation method, on a single crystal", "source": "Kuwano and Saito, The Review of Laser Engineering, 1990"}, {"quantity": "refractive index in the basal plane", "value": 1.957, "conditions": "for light of 1,064 nm polarised in the basal plane, by the minimum deviation method, on a single crystal", "source": "Kuwano and Saito, The Review of Laser Engineering, 1990"}], "calculated": {"the local density approximation": [{"method": "LDA", "program": "our DFT code", "structure_from": "LDA", "calculation": "the dielectric response", "qualified_as": {"refractive index along c": "of the electrons alone, at long wavelengths; not at the measured wavelength", "refractive index in the basal plane": "of the electrons alone, at long wavelengths; not at the measured wavelength"}, "values": {"static permittivity in the basal plane": 9.22, "refractive index along c": 2.22, "refractive index in the basal plane": 2.01}, "minus_measured": {"static permittivity in the basal plane": -0.1}, "vCPU_hours": 0.22, "longest_run": "Our DFT code, LDA DFPT Γ-point phonons, permittivity and Born charges with their ground state (12 atoms, 5×5×5 k-mesh, 6×6×6 k-mesh for the field's response in a reduced basis): 50 s on 16 vCPUs (AMD EPYC)"}], "GGAs": [{"method": "BLYP", "program": "our DFT code", "structure_from": "BLYP", "calculation": "the dielectric response", "qualified_as": {"refractive index along c": "of the electrons alone, at long wavelengths; not at the measured wavelength", "refractive index in the basal plane": "of the electrons alone, at long wavelengths; not at the measured wavelength"}, "values": {"static permittivity in the basal plane": 10.6, "refractive index along c": 2.17, "refractive index in the basal plane": 1.96}, "minus_measured": {"static permittivity in the basal plane": 1.3}, "vCPU_hours": 0.31, "longest_run": "Our DFT code, BLYP DFPT Γ-point phonons, permittivity and Born charges with their ground state (12 atoms, 5×5×5 k-mesh, 6×6×6 k-mesh for the field's response in a reduced basis): 70 s on 16 vCPUs (AMD EPYC)"}, {"method": "PBE", "program": "our DFT code", "structure_from": "PBE", "calculation": "the dielectric response", "qualified_as": {"refractive index along c": "of the electrons alone, at long wavelengths; not at the measured wavelength", "refractive index in the basal plane": "of the electrons alone, at long wavelengths; not at the measured wavelength"}, "values": {"static permittivity in the basal plane": 10.4, "refractive index along c": 2.19, "refractive index in the basal plane": 1.98}, "minus_measured": {"static permittivity in the basal plane": 1.1}, "vCPU_hours": 0.26, "longest_run": "Our DFT code, PBE DFPT Γ-point phonons, permittivity and Born charges with their ground state (12 atoms, 5×5×5 k-mesh, 6×6×6 k-mesh for the field's response in a reduced basis): 59 s on 16 vCPUs (AMD EPYC)"}, {"method": "PBEsol", "program": "our DFT code", "structure_from": "PBEsol", "calculation": "the dielectric response", "qualified_as": {"refractive index along c": "of the electrons alone, at long wavelengths; not at the measured wavelength", "refractive index in the basal plane": "of the electrons alone, at long wavelengths; not at the measured wavelength"}, "values": {"static permittivity in the basal plane": 9.75, "refractive index along c": 2.21, "refractive index in the basal plane": 2.0}, "minus_measured": {"static permittivity in the basal plane": 0.43}, "vCPU_hours": 0.2, "longest_run": "Our DFT code, PBEsol DFPT Γ-point phonons, permittivity and Born charges with their ground state (12 atoms, 5×5×5 k-mesh, 6×6×6 k-mesh for the field's response in a reduced basis): 44 s on 16 vCPUs (AMD EPYC)"}, {"method": "PBEsol, on the structure from r²SCAN, of the electrons alone, at long wavelengths", "program": "our DFT code", "structure_from": "r²SCAN", "calculation": "the electrons' response", "qualified_as": {"refractive index along c": "not at the measured wavelength", "refractive index in the basal plane": "not at the measured wavelength"}, "values": {"refractive index along c": 2.2, "refractive index in the basal plane": 2.0}, "vCPU_hours": 0.12, "longest_run": "Our DFT code, PBEsol DFPT permittivity and Born charges with their ground state (12 atoms, 4×4×4 k-mesh, 4×4×4 k-mesh for the field's response in a reduced basis): 1.8 min on 4 vCPUs (Intel Xeon)"}, {"method": "revPBE", "program": "our DFT code", "structure_from": "revPBE", "calculation": "the dielectric response", "qualified_as": {"refractive index along c": "of the electrons alone, at long wavelengths; not at the measured wavelength", "refractive index in the basal plane": "of the electrons alone, at long wavelengths; not at the measured wavelength"}, "values": {"static permittivity in the basal plane": 11.1, "refractive index along c": 2.18, "refractive index in the basal plane": 1.97}, "minus_measured": {"static permittivity in the basal plane": 1.8}, "vCPU_hours": 0.19, "longest_run": "Our DFT code, revPBE DFPT Γ-point phonons, permittivity and Born charges with their ground state (12 atoms, 5×5×5 k-mesh, 6×6×6 k-mesh for the field's response in a reduced basis): 43 s on 16 vCPUs (AMD EPYC)"}, {"method": "RPBE", "program": "our DFT code", "structure_from": "RPBE", "calculation": "the dielectric response", "qualified_as": {"refractive index along c": "of the electrons alone, at long wavelengths; not at the measured wavelength", "refractive index in the basal plane": "of the electrons alone, at long wavelengths; not at the measured wavelength"}, "values": {"static permittivity in the basal plane": 11.5, "refractive index along c": 2.18, "refractive index in the basal plane": 1.96}, "minus_measured": {"static permittivity in the basal plane": 2.2}, "vCPU_hours": 0.35, "longest_run": "Our DFT code, RPBE DFPT Γ-point phonons, permittivity and Born charges with their ground state (12 atoms, 5×5×5 k-mesh, 6×6×6 k-mesh for the field's response in a reduced basis): 78 s on 16 vCPUs (AMD EPYC)"}], "GGAs with dispersion forces": [{"method": "PBE+D3", "program": "our DFT code", "structure_from": "PBE+D3", "calculation": "the dielectric response", "qualified_as": {"refractive index along c": "of the electrons alone, at long wavelengths; not at the measured wavelength", "refractive index in the basal plane": "of the electrons alone, at long wavelengths; not at the measured wavelength"}, "values": {"static permittivity in the basal plane": 9.92, "refractive index along c": 2.19, "refractive index in the basal plane": 1.99}, "minus_measured": {"static permittivity in the basal plane": 0.6}, "vCPU_hours": 0.21, "longest_run": "Our DFT code, PBE+D3 DFPT Γ-point phonons, permittivity and Born charges with their ground state (12 atoms, 5×5×5 k-mesh, 6×6×6 k-mesh for the field's response in a reduced basis): 48 s on 16 vCPUs (AMD EPYC)"}, {"method": "revPBE+D3", "program": "our DFT code", "structure_from": "revPBE+D3", "calculation": "the dielectric response", "qualified_as": {"refractive index along c": "of the electrons alone, at long wavelengths; not at the measured wavelength", "refractive index in the basal plane": "of the electrons alone, at long wavelengths; not at the measured wavelength"}, "values": {"static permittivity in the basal plane": 10.0, "refractive index along c": 2.19, "refractive index in the basal plane": 1.99}, "minus_measured": {"static permittivity in the basal plane": 0.7}, "vCPU_hours": 0.28, "longest_run": "Our DFT code, revPBE+D3 DFPT Γ-point phonons, permittivity and Born charges with their ground state (12 atoms, 5×5×5 k-mesh, 6×6×6 k-mesh for the field's response in a reduced basis): 62 s on 16 vCPUs (Intel Xeon)"}], "meta-GGAs": [{"method": "r²SCAN", "program": "our DFT code", "structure_from": "r²SCAN", "calculation": "the dielectric response", "qualified_as": {"refractive index along c": "of the electrons alone, at long wavelengths; not at the measured wavelength", "refractive index in the basal plane": "of the electrons alone, at long wavelengths; not at the measured wavelength"}, "values": {"static permittivity in the basal plane": 9.3, "refractive index along c": 2.11, "refractive index in the basal plane": 1.93}, "minus_measured": {"static permittivity in the basal plane": -0.02}, "vCPU_hours": 0.29, "longest_run": "Our DFT code, r²SCAN DFPT Γ-point phonons, permittivity and Born charges with their ground state (12 atoms, 4×4×4 k-mesh): 66 s on 16 vCPUs (AMD EPYC)"}, {"method": "r²SCAN", "program": "VASP 6.6.1", "structure_from": "r²SCAN", "calculation": "the dielectric response", "qualified_as": {"refractive index along c": "of the electrons alone, at long wavelengths; not at the measured wavelength", "refractive index in the basal plane": "of the electrons alone, at long wavelengths; not at the measured wavelength"}, "notes": ["VASP calculated the response to a field from finite fields, and the vibrations at Γ from displacements in r²SCAN, for the crystal as our DFT code relaxed it."], "values": {"static permittivity in the basal plane": 9.27, "refractive index along c": 2.11, "refractive index in the basal plane": 1.92}, "minus_measured": {"static permittivity in the basal plane": -0.05}}, {"method": "r²SCAN with independent particles and r²SCAN's gap, at 589 nm", "program": "our DFT code", "structure_from": "r²SCAN", "calculation": "an absorption spectrum", "qualified_as": {"refractive index": "a mean over directions; not at the measured wavelength"}, "values": {"refractive index": 2.22}, "vCPU_hours": 0.077, "longest_run": "Our DFT code, r²SCAN single point with independent-particle optics (12 atoms, 5×5×5 k-mesh, 56 empty bands): 55 s on 4 vCPUs (AMD EPYC)", "time_is_shared_with": ["r²SCAN with independent particles and r²SCAN's gap, at long wavelengths"]}, {"method": "r²SCAN with independent particles and r²SCAN's gap, at long wavelengths", "program": "our DFT code", "structure_from": "r²SCAN", "calculation": "an absorption spectrum", "qualified_as": {"refractive index": "a mean over directions; not at the measured wavelength"}, "values": {"refractive index": 2.13}, "vCPU_hours": 0.077, "longest_run": "Our DFT code, r²SCAN single point with independent-particle optics (12 atoms, 5×5×5 k-mesh, 56 empty bands): 55 s on 4 vCPUs (AMD EPYC)", "time_is_shared_with": ["r²SCAN with independent particles and r²SCAN's gap, at 589 nm"]}, {"method": "r²SCAN+D3", "program": "our DFT code", "structure_from": "r²SCAN+D3", "calculation": "the dielectric response", "qualified_as": {"refractive index along c": "of the electrons alone, at long wavelengths; not at the measured wavelength", "refractive index in the basal plane": "of the electrons alone, at long wavelengths; not at the measured wavelength"}, "values": {"static permittivity in the basal plane": 9.14, "refractive index along c": 2.12, "refractive index in the basal plane": 1.93}, "minus_measured": {"static permittivity in the basal plane": -0.18}, "vCPU_hours": 0.31, "longest_run": "Our DFT code, r²SCAN+D3 DFPT Γ-point phonons, permittivity and Born charges with their ground state (12 atoms, 4×4×4 k-mesh): 70 s on 16 vCPUs (AMD EPYC)"}, {"method": "r²SCAN+D4", "program": "our DFT code", "structure_from": "r²SCAN+D4", "calculation": "the dielectric response", "values": {"static permittivity in the basal plane": 9.18}, "minus_measured": {"static permittivity in the basal plane": -0.14}, "vCPU_hours": 0.18, "longest_run": "Our DFT code, r²SCAN DFPT permittivity and Born charges with their ground state (12 atoms, 4×4×4 k-mesh): 58 s on 4 vCPUs (AMD EPYC)", "time_is_shared_with": ["r²SCAN, of the electrons alone, at long wavelengths"]}, {"method": "r²SCAN+rVV10", "program": "our DFT code", "structure_from": "r²SCAN+rVV10", "calculation": "the dielectric response", "values": {"static permittivity in the basal plane": 9.09}, "minus_measured": {"static permittivity in the basal plane": -0.23}, "vCPU_hours": 0.59, "longest_run": "Our DFT code, r²SCAN+rVV10 finite-difference Γ-point phonons with their ground state (12 atoms, 4×4×4 k-mesh): 2.0 min on 16 vCPUs (AMD EPYC)", "time_is_shared_with": ["r²SCAN, of the electrons alone, at long wavelengths"]}, {"method": "r²SCAN, of the electrons alone, at long wavelengths", "program": "our DFT code", "structure_from": "r²SCAN+rVV10", "calculation": "the dielectric response", "qualified_as": {"refractive index along c": "not at the measured wavelength", "refractive index in the basal plane": "not at the measured wavelength"}, "values": {"refractive index along c": 2.12, "refractive index in the basal plane": 1.93}, "vCPU_hours": 0.59, "longest_run": "Our DFT code, r²SCAN+rVV10 finite-difference Γ-point phonons with their ground state (12 atoms, 4×4×4 k-mesh): 2.0 min on 16 vCPUs (AMD EPYC)", "time_is_shared_with": ["r²SCAN+rVV10"]}, {"method": "r²SCAN, of the electrons alone, at long wavelengths", "program": "our DFT code", "structure_from": "r²SCAN+D4", "calculation": "the dielectric response", "qualified_as": {"refractive index along c": "not at the measured wavelength", "refractive index in the basal plane": "not at the measured wavelength"}, "values": {"refractive index along c": 2.12, "refractive index in the basal plane": 1.93}, "vCPU_hours": 0.18, "longest_run": "Our DFT code, r²SCAN DFPT permittivity and Born charges with their ground state (12 atoms, 4×4×4 k-mesh): 58 s on 4 vCPUs (AMD EPYC)", "time_is_shared_with": ["r²SCAN+D4"]}, {"method": "r²SCAN, on the structure from r²SCAN, of the electrons alone, at long wavelengths", "program": "our DFT code", "structure_from": "r²SCAN", "calculation": "the electrons' response", "qualified_as": {"refractive index along c": "not at the measured wavelength", "refractive index in the basal plane": "not at the measured wavelength"}, "values": {"refractive index along c": 2.11, "refractive index in the basal plane": 1.93}, "vCPU_hours": 0.071, "longest_run": "Our DFT code, r²SCAN DFPT permittivity and Born charges with their ground state (12 atoms, 4×4×4 k-mesh): 61 s on 4 vCPUs (AMD EPYC)"}], "functionals with a Hubbard U": [{"method": "PBE+U", "program": "our DFT code", "structure_from": "PBE+U", "calculation": "the dielectric response", "qualified_as": {"refractive index along c": "of the electrons alone, at long wavelengths; not at the measured wavelength", "refractive index in the basal plane": "of the electrons alone, at long wavelengths; not at the measured wavelength"}, "values": {"static permittivity in the basal plane": 10.4, "refractive index along c": 2.19, "refractive index in the basal plane": 1.98}, "minus_measured": {"static permittivity in the basal plane": 1.1}, "vCPU_hours": 0.41, "longest_run": "Our DFT code, PBE+U DFPT Γ-point phonons, permittivity and Born charges with their ground state (12 atoms, 5×5×5 k-mesh, 6×6×6 k-mesh for the field's response in a reduced basis): 92 s on 16 vCPUs (Intel Xeon)"}], "hybrid functionals": [{"method": "B3LYP", "program": "our DFT code", "structure_from": "B3LYP", "calculation": "the dielectric response", "qualified_as": {"refractive index along c": "of the electrons alone, at long wavelengths; not at the measured wavelength", "refractive index in the basal plane": "of the electrons alone, at long wavelengths; not at the measured wavelength"}, "values": {"static permittivity in the basal plane": 9.63, "refractive index along c": 2.05, "refractive index in the basal plane": 1.87}, "minus_measured": {"static permittivity in the basal plane": 0.31}, "vCPU_hours": 2.4, "longest_run": "Our DFT code, B3LYP DFPT Γ-point phonons with their ground state (12 atoms, 45 k-points): 6.2 min on 16 vCPUs (AMD EPYC)"}, {"method": "HSE06", "program": "our DFT code", "structure_from": "HSE06", "calculation": "the dielectric response", "qualified_as": {"refractive index along c": "of the electrons alone, at long wavelengths; not at the measured wavelength", "refractive index in the basal plane": "of the electrons alone, at long wavelengths; not at the measured wavelength"}, "values": {"static permittivity in the basal plane": 9.47, "refractive index along c": 2.05, "refractive index in the basal plane": 1.87}, "minus_measured": {"static permittivity in the basal plane": 0.15}, "vCPU_hours": 2.9, "longest_run": "Our DFT code, HSE06 DFPT Γ-point phonons with their ground state (12 atoms, 45 k-points): 7.3 min on 16 vCPUs (AMD EPYC)"}, {"method": "HSE06+D3", "program": "our DFT code", "structure_from": "HSE06+D3", "calculation": "the dielectric response", "qualified_as": {"refractive index along c": "of the electrons alone, at long wavelengths; not at the measured wavelength", "refractive index in the basal plane": "of the electrons alone, at long wavelengths; not at the measured wavelength"}, "values": {"static permittivity in the basal plane": 8.98, "refractive index along c": 2.06, "refractive index in the basal plane": 1.88}, "minus_measured": {"static permittivity in the basal plane": -0.34}, "vCPU_hours": 2.2, "longest_run": "Our DFT code, HSE06+D3 DFPT Γ-point phonons with their ground state (12 atoms, 45 k-points): 5.2 min on 16 vCPUs (AMD EPYC)"}, {"method": "HSE06, on the structure from r²SCAN, of the electrons alone, at long wavelengths", "program": "our DFT code", "structure_from": "r²SCAN", "calculation": "the electrons' response", "qualified_as": {"refractive index along c": "not at the measured wavelength", "refractive index in the basal plane": "not at the measured wavelength"}, "values": {"refractive index along c": 2.06, "refractive index in the basal plane": 1.88}, "vCPU_hours": 0.42, "longest_run": "Our DFT code, HSE06 DFPT permittivity and Born charges with their ground state (12 atoms, 3×3×3 k-mesh): 81 s on 16 vCPUs (AMD EPYC)"}, {"method": "HSEsol", "program": "our DFT code", "structure_from": "HSEsol", "calculation": "the dielectric response", "qualified_as": {"refractive index along c": "of the electrons alone, at long wavelengths; not at the measured wavelength", "refractive index in the basal plane": "of the electrons alone, at long wavelengths; not at the measured wavelength"}, "values": {"static permittivity in the basal plane": 8.99, "refractive index along c": 2.06, "refractive index in the basal plane": 1.89}, "minus_measured": {"static permittivity in the basal plane": -0.33}, "vCPU_hours": 2.2, "longest_run": "Our DFT code, HSEsol DFPT Γ-point phonons with their ground state (12 atoms, 45 k-points): 5.2 min on 16 vCPUs (AMD EPYC)"}, {"method": "PBE0", "program": "our DFT code", "structure_from": "PBE0", "calculation": "the dielectric response", "qualified_as": {"refractive index along c": "of the electrons alone, at long wavelengths; not at the measured wavelength", "refractive index in the basal plane": "of the electrons alone, at long wavelengths; not at the measured wavelength"}, "values": {"static permittivity in the basal plane": 9.39, "refractive index along c": 2.05, "refractive index in the basal plane": 1.87}, "minus_measured": {"static permittivity in the basal plane": 0.07}, "vCPU_hours": 2.3, "longest_run": "Our DFT code, PBE0 DFPT Γ-point phonons with their ground state (12 atoms, 45 k-points): 6.2 min on 16 vCPUs (AMD EPYC)"}, {"method": "r²SCAN with independent particles and HSE06's gap, at 589 nm", "program": "our DFT code", "structure_from": "r²SCAN", "calculation": "an absorption spectrum", "qualified_as": {"refractive index": "a mean over directions; not at the measured wavelength"}, "values": {"refractive index": 2.08}, "vCPU_hours": 0.13, "longest_run": "Our DFT code, r²SCAN single point with independent-particle optics (12 atoms, 5×5×5 k-mesh, 56 empty bands): 49 s on 4 vCPUs (AMD EPYC)", "time_is_shared_with": ["r²SCAN with independent particles and HSE06's gap, at long wavelengths"]}, {"method": "r²SCAN with independent particles and HSE06's gap, at long wavelengths", "program": "our DFT code", "structure_from": "r²SCAN", "calculation": "an absorption spectrum", "qualified_as": {"refractive index": "a mean over directions; not at the measured wavelength"}, "values": {"refractive index": 2.03}, "vCPU_hours": 0.13, "longest_run": "Our DFT code, r²SCAN single point with independent-particle optics (12 atoms, 5×5×5 k-mesh, 56 empty bands): 49 s on 4 vCPUs (AMD EPYC)", "time_is_shared_with": ["r²SCAN with independent particles and HSE06's gap, at 589 nm"]}, {"method": "r²SCAN0", "program": "our DFT code", "structure_from": "r²SCAN0", "calculation": "the dielectric response", "qualified_as": {"refractive index along c": "of the electrons alone, at long wavelengths; not at the measured wavelength", "refractive index in the basal plane": "of the electrons alone, at long wavelengths; not at the measured wavelength"}, "values": {"static permittivity in the basal plane": 8.77, "refractive index along c": 2.01, "refractive index in the basal plane": 1.84}, "minus_measured": {"static permittivity in the basal plane": -0.55}, "vCPU_hours": 2.4, "longest_run": "Our DFT code, r²SCAN0 DFPT Γ-point phonons with their ground state (12 atoms, 45 k-points): 6.1 min on 16 vCPUs (AMD EPYC)"}, {"method": "r²SCANh", "program": "our DFT code", "structure_from": "r²SCANh", "calculation": "the dielectric response", "qualified_as": {"refractive index along c": "of the electrons alone, at long wavelengths; not at the measured wavelength", "refractive index in the basal plane": "of the electrons alone, at long wavelengths; not at the measured wavelength"}, "values": {"static permittivity in the basal plane": 9.07, "refractive index along c": 2.06, "refractive index in the basal plane": 1.89}, "minus_measured": {"static permittivity in the basal plane": -0.25}, "vCPU_hours": 2.8, "longest_run": "Our DFT code, r²SCANh DFPT Γ-point phonons with their ground state (12 atoms, 45 k-points): 7.5 min on 16 vCPUs (AMD EPYC)"}], "GW and the Bethe–Salpeter equation": [{"method": "r²SCAN with independent particles and G₀W₀'s gap, at 589 nm", "program": "our DFT code", "structure_from": "r²SCAN", "calculation": "an absorption spectrum", "qualified_as": {"refractive index": "a mean over directions; not at the measured wavelength"}, "notes": ["A shift to G₀W₀'s gap, with no excitons to draw the absorption back down, tends to make the index and its dispersion too low, most where the gap is wide."], "values": {"refractive index": 2.03}, "vCPU_hours": 2.4, "longest_run": "Our DFT code, G₀W₀@r²SCAN quasiparticle energies with their ground state (12 atoms, 4×4×4 k-mesh, 411 bands, 100 eV screening cutoff): 3.5 min on 16 vCPUs (AMD EPYC)", "time_is_shared_with": ["r²SCAN with independent particles and G₀W₀'s gap, at long wavelengths"], "notes_on_the_results": {"notes": ["The compact d levels of V converge very slowly with the basis in GW, so where they form a band edge, the gap rests on our DFT code's correction for that basis, and may be off by a few tenths of an eV. But its accuracy isn't established for V, where the error may be larger."]}}, {"method": "r²SCAN with independent particles and G₀W₀'s gap, at long wavelengths", "program": "our DFT code", "structure_from": "r²SCAN", "calculation": "an absorption spectrum", "qualified_as": {"refractive index": "a mean over directions; not at the measured wavelength"}, "notes": ["A shift to G₀W₀'s gap, with no excitons to draw the absorption back down, tends to make the index and its dispersion too low, most where the gap is wide."], "values": {"refractive index": 1.99}, "vCPU_hours": 2.4, "longest_run": "Our DFT code, G₀W₀@r²SCAN quasiparticle energies with their ground state (12 atoms, 4×4×4 k-mesh, 411 bands, 100 eV screening cutoff): 3.5 min on 16 vCPUs (AMD EPYC)", "time_is_shared_with": ["r²SCAN with independent particles and G₀W₀'s gap, at 589 nm"], "notes_on_the_results": {"notes": ["The compact d levels of V converge very slowly with the basis in GW, so where they form a band edge, the gap rests on our DFT code's correction for that basis, and may be off by a few tenths of an eV. But its accuracy isn't established for V, where the error may be larger."]}}]}}